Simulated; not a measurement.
{"formula": "Ag2SO4", "space_group": "Fddd", "property": "cell", "units": {"volume": "Å³ per atom", "a": "Å", "b": "Å", "c": "Å"}, "notes": ["The measured volume is a single paper's, mostly at room temperature, and other papers' can differ from it by 1 or 2%.", "A calculated cell leaves out zero-point and thermal expansion, unless its method names them.", "The starting structure is a measured one from the Crystallography Open Database, with 14 atoms in the primitive cell.", "A method without structure_from relaxed the crystal itself. Its time sums all of its runs on this crystal, with any search of magnetic orders. A method with structure_from starts from that ground state, whose runs its time leaves out, and so does one with relaxed_again_from, which then relaxes the crystal by its own method. Runs on elements and free atoms, which many crystals share, are mostly left out too. Machines differ, so like runs' times can differ severalfold. K-points are counted before symmetry."], "measured": [{"quantity": "volume", "value": 13.4, "conditions": "at an unlisted temperature", "source": "Brese et al., Journal of Solid State Chemistry, 1990; COD 1509700"}, {"quantity": "a", "value": 5.796, "conditions": "at an unlisted temperature", "source": "Brese et al., Journal of Solid State Chemistry, 1990; COD 1509700"}, {"quantity": "b", "value": 10.224, "conditions": "at an unlisted temperature", "source": "Brese et al., Journal of Solid State Chemistry, 1990; COD 1509700"}, {"quantity": "c", "value": 12.667, "conditions": "at an unlisted temperature", "source": "Brese et al., Journal of Solid State Chemistry, 1990; COD 1509700"}], "calculated": {"learned potentials": [{"method": "MACE-MPA-0 (a learned potential that was trained on PBE), at its own relaxed structure and not DFT's", "program": "UPET 0.3.1; MACE 0.3.16; ASE 3.30", "calculation": "a look by learned potentials", "values": {"volume": 14.63}, "minus_measured": {"volume": 1.23}, "vCPU_hours": 0.75, "longest_run": "The learned potentials MACE-MPA-0, PET-MAD, PET-OMat and PET-OMATPES, relaxation in each (32 atoms): 1.9 min on 4 vCPUs (AMD EPYC)", "time_is_shared_with": ["PET-MAD", "PET-OMATPES", "PET-OMat"]}, {"method": "PET-MAD (a learned potential that was trained on r²SCAN), at its own relaxed structure and not DFT's", "program": "UPET 0.3.1; MACE 0.3.16; ASE 3.30", "calculation": "a look by learned potentials", "values": {"volume": 13.75}, "minus_measured": {"volume": 0.35}, "vCPU_hours": 0.75, "longest_run": "The learned potentials MACE-MPA-0, PET-MAD, PET-OMat and PET-OMATPES, relaxation in each (32 atoms): 1.9 min on 4 vCPUs (AMD EPYC)", "time_is_shared_with": ["PET-OMATPES", "PET-OMat", "MACE-MPA-0"]}, {"method": "PET-OMat (a learned potential that was trained on PBE), at its own relaxed structure and not DFT's", "program": "UPET 0.3.1; MACE 0.3.16; ASE 3.30", "calculation": "a look by learned potentials", "values": {"volume": 14.6}, "minus_measured": {"volume": 1.2}, "vCPU_hours": 0.75, "longest_run": "The learned potentials MACE-MPA-0, PET-MAD, PET-OMat and PET-OMATPES, relaxation in each (32 atoms): 1.9 min on 4 vCPUs (AMD EPYC)", "time_is_shared_with": ["PET-MAD", "PET-OMATPES", "MACE-MPA-0"]}, {"method": "PET-OMATPES (a learned potential that was trained on r²SCAN), at its own relaxed structure and not DFT's", "program": "UPET 0.3.1; MACE 0.3.16; ASE 3.30", "calculation": "a look by learned potentials", "values": {"volume": 13.65}, "minus_measured": {"volume": 0.25}, "vCPU_hours": 0.75, "longest_run": "The learned potentials MACE-MPA-0, PET-MAD, PET-OMat and PET-OMATPES, relaxation in each (32 atoms): 1.9 min on 4 vCPUs (AMD EPYC)", "time_is_shared_with": ["PET-MAD", "PET-OMat", "MACE-MPA-0"]}], "the local density approximation": [{"method": "LDA", "program": "our DFT code", "values": {"volume": 12.81, "a": 5.325, "b": 11.132, "c": 12.101}, "minus_measured": {"volume": -0.59, "a": -0.471, "b": 0.908, "c": -0.566}, "volume_above_measured_percent": -4.4, "vCPU_hours": 0.14, "longest_run": "Our DFT code, LDA relaxation (14 atoms, 4×4×4 k-mesh, 8 steps): 31 s on 4 vCPUs (Intel Xeon)"}], "GGAs": [{"method": "AM05", "program": "VASP 6.6.1", "values": {"volume": 14.89}, "minus_measured": {"volume": 1.49}, "volume_above_measured_percent": 11.1}, {"method": "BLYP", "program": "our DFT code", "values": {"volume": 16.47}, "minus_measured": {"volume": 3.07}, "volume_above_measured_percent": 22.9, "vCPU_hours": 0.17, "longest_run": "Our DFT code, BLYP relaxation (14 atoms, 4×4×4 k-mesh, 14 steps): 49 s on 4 vCPUs (Intel Xeon)"}, {"method": "PBE", "program": "VASP 6.6.1", "values": {"volume": 14.74, "a": 5.687, "b": 11.837, "c": 12.264}, "minus_measured": {"volume": 1.34, "a": -0.109, "b": 1.613, "c": -0.403}, "volume_above_measured_percent": 10.0}, {"method": "PBE", "program": "our DFT code", "values": {"volume": 14.75, "a": 5.688, "b": 11.834, "c": 12.268}, "minus_measured": {"volume": 1.35, "a": -0.108, "b": 1.61, "c": -0.399}, "volume_above_measured_percent": 10.0, "vCPU_hours": 0.13, "longest_run": "Our DFT code, PBE relaxation (14 atoms, 4×4×4 k-mesh, 11 steps): 19 s on 4 vCPUs (Intel Xeon)"}, {"method": "PBEsol", "program": "our DFT code", "values": {"volume": 13.56, "a": 5.468, "b": 11.368, "c": 12.218}, "minus_measured": {"volume": 0.16, "a": -0.328, "b": 1.144, "c": -0.449}, "volume_above_measured_percent": 1.2, "vCPU_hours": 0.16, "longest_run": "Our DFT code, PBEsol relaxation (14 atoms, 4×4×4 k-mesh, 9 steps): 34 s on 4 vCPUs (Intel Xeon)"}, {"method": "PBEsol", "program": "VASP 6.6.1", "values": {"volume": 13.55, "a": 5.464, "b": 11.35, "c": 12.232}, "minus_measured": {"volume": 0.15, "a": -0.332, "b": 1.126, "c": -0.435}, "volume_above_measured_percent": 1.1}, {"method": "revPBE", "program": "our DFT code", "values": {"volume": 17.35}, "minus_measured": {"volume": 3.95}, "volume_above_measured_percent": 29.4, "vCPU_hours": 0.18, "longest_run": "Our DFT code, revPBE relaxation (14 atoms, 4×4×4 k-mesh, 18 steps): 66 s on 4 vCPUs (Intel Xeon)"}, {"method": "RPBE", "program": "our DFT code", "values": {"volume": 18.47}, "minus_measured": {"volume": 5.07}, "volume_above_measured_percent": 37.8, "vCPU_hours": 0.18, "longest_run": "Our DFT code, RPBE relaxation (14 atoms, 4×4×4 k-mesh, 16 steps): 62 s on 4 vCPUs (Intel Xeon)"}], "GGAs with dispersion forces": [{"method": "BEEF-vdW", "program": "VASP 6.6.1", "values": {"volume": 14.95, "a": 5.83, "b": 11.278, "c": 12.732}, "minus_measured": {"volume": 1.55, "a": 0.034, "b": 1.054, "c": 0.065}, "volume_above_measured_percent": 11.5}, {"method": "optB86b-vdW", "program": "VASP 6.6.1", "values": {"volume": 13.77, "a": 5.541, "b": 11.119, "c": 12.514}, "minus_measured": {"volume": 0.37, "a": -0.255, "b": 0.895, "c": -0.153}, "volume_above_measured_percent": 2.7}, {"method": "optB88-vdW", "program": "VASP 6.6.1", "values": {"volume": 13.96, "a": 5.588, "b": 11.135, "c": 12.561}, "minus_measured": {"volume": 0.56, "a": -0.208, "b": 0.911, "c": -0.106}, "volume_above_measured_percent": 4.1}, {"method": "PBE+D3", "program": "our DFT code", "values": {"volume": 13.9, "a": 5.575, "b": 11.142, "c": 12.533}, "minus_measured": {"volume": 0.5, "a": -0.221, "b": 0.918, "c": -0.134}, "volume_above_measured_percent": 3.7, "vCPU_hours": 0.14, "longest_run": "Our DFT code, PBE+D3 single point (14 atoms, 4×4×4 k-mesh, spin-polarised): 21 s on 4 vCPUs (Intel Xeon)"}, {"method": "rev-vdW-DF2", "program": "VASP 6.6.1", "values": {"volume": 13.86, "a": 5.563, "b": 11.182, "c": 12.478}, "minus_measured": {"volume": 0.46, "a": -0.233, "b": 0.958, "c": -0.189}, "volume_above_measured_percent": 3.4}, {"method": "revPBE+D3", "program": "our DFT code", "values": {"volume": 13.98, "a": 5.652, "b": 10.896, "c": 12.71}, "minus_measured": {"volume": 0.58, "a": -0.144, "b": 0.672, "c": 0.043}, "volume_above_measured_percent": 4.3, "vCPU_hours": 0.14, "longest_run": "Our DFT code, revPBE+D3 relaxation (14 atoms, 4×4×4 k-mesh, 8 steps): 34 s on 4 vCPUs (Intel Xeon)"}, {"method": "rVV10", "program": "VASP 6.6.1", "values": {"volume": 14.07, "a": 5.592, "b": 11.142, "c": 12.643}, "minus_measured": {"volume": 0.67, "a": -0.204, "b": 0.918, "c": -0.024}, "volume_above_measured_percent": 4.9}, {"method": "vdW-DF-cx", "program": "VASP 6.6.1", "values": {"volume": 13.58, "a": 5.491, "b": 11.122, "c": 12.455}, "minus_measured": {"volume": 0.18, "a": -0.305, "b": 0.898, "c": -0.212}, "volume_above_measured_percent": 1.3}, {"method": "vdW-DF2", "program": "VASP 6.6.1", "values": {"volume": 15.12, "a": 5.844, "b": 11.304, "c": 12.818}, "minus_measured": {"volume": 1.72, "a": 0.048, "b": 1.08, "c": 0.151}, "volume_above_measured_percent": 12.8}, {"method": "vdW-DF3-opt2", "program": "VASP 6.6.1", "values": {"volume": 13.74, "a": 5.539, "b": 11.147, "c": 12.459}, "minus_measured": {"volume": 0.34, "a": -0.257, "b": 0.923, "c": -0.208}, "volume_above_measured_percent": 2.5}], "meta-GGAs": [{"method": "LAK", "program": "VASP 6.6.1", "values": {"volume": 14.1, "a": 5.821, "b": 10.613, "c": 12.78}, "minus_measured": {"volume": 0.7, "a": 0.025, "b": 0.389, "c": 0.113}, "volume_above_measured_percent": 5.2}, {"method": "MS2", "program": "VASP 6.6.1", "values": {"volume": 13.68, "a": 5.484, "b": 11.198, "c": 12.475}, "minus_measured": {"volume": 0.28, "a": -0.312, "b": 0.974, "c": -0.192}, "volume_above_measured_percent": 2.1}, {"method": "revTPSS", "program": "VASP 6.6.1", "values": {"volume": 13.79, "a": 5.52, "b": 11.214, "c": 12.473}, "minus_measured": {"volume": 0.39, "a": -0.276, "b": 0.99, "c": -0.194}, "volume_above_measured_percent": 2.9}, {"method": "r²SCAN", "program": "our DFT code", "values": {"volume": 13.68, "a": 5.573, "b": 10.963, "c": 12.541}, "minus_measured": {"volume": 0.28, "a": -0.223, "b": 0.739, "c": -0.126}, "volume_above_measured_percent": 2.1, "vCPU_hours": 0.069, "longest_run": "Our DFT code, r²SCAN relaxation (14 atoms, 4×4×4 k-mesh, 8 steps): 25 s on 4 vCPUs (AMD EPYC)"}, {"method": "r²SCAN", "program": "VASP 6.6.1", "values": {"volume": 13.65, "a": 5.563, "b": 10.963, "c": 12.529}, "minus_measured": {"volume": 0.25, "a": -0.233, "b": 0.739, "c": -0.138}, "volume_above_measured_percent": 1.8}, {"method": "r²SCAN", "program": "ABINIT 10.8.3", "values": {"volume": 13.69, "a": 5.567, "b": 11.027, "c": 12.489}, "minus_measured": {"volume": 0.29, "a": -0.229, "b": 0.803, "c": -0.178}, "volume_above_measured_percent": 2.1}, {"method": "r²SCAN+D3", "program": "our DFT code", "values": {"volume": 13.44, "a": 5.53, "b": 10.849, "c": 12.548}, "minus_measured": {"volume": 0.04, "a": -0.266, "b": 0.625, "c": -0.119}, "volume_above_measured_percent": 0.3, "vCPU_hours": 0.11, "longest_run": "Our DFT code, r²SCAN+D3 single point (14 atoms, 240 k-points): 27 s on 4 vCPUs (Intel Xeon)"}, {"method": "r²SCAN+D4", "program": "our DFT code", "values": {"volume": 13.47, "a": 5.535, "b": 10.863, "c": 12.548}, "minus_measured": {"volume": 0.07, "a": -0.261, "b": 0.639, "c": -0.119}, "volume_above_measured_percent": 0.5, "vCPU_hours": 0.1, "longest_run": "Our DFT code, r²SCAN+D4 relaxation (14 atoms, 4×4×4 k-mesh, 8 steps): 20 s on 4 vCPUs (Intel Xeon)"}, {"method": "r²SCAN+rVV10", "program": "our DFT code", "values": {"volume": 13.38, "a": 5.522, "b": 10.814, "c": 12.546}, "minus_measured": {"volume": -0.02, "a": -0.274, "b": 0.59, "c": -0.121}, "volume_above_measured_percent": -0.2, "vCPU_hours": 0.13, "longest_run": "Our DFT code, r²SCAN+rVV10 single point (14 atoms, 240 k-points): 29 s on 4 vCPUs (Intel Xeon)"}, {"method": "SCAN", "program": "VASP 6.6.1", "values": {"volume": 13.55, "a": 5.521, "b": 11.01, "c": 12.481}, "minus_measured": {"volume": 0.15, "a": -0.275, "b": 0.786, "c": -0.186}, "volume_above_measured_percent": 1.1}], "hybrid functionals": [{"method": "B3LYP", "program": "our DFT code", "values": {"volume": 14.84, "a": 5.9, "b": 11.329, "c": 12.43}, "minus_measured": {"volume": 1.44, "a": 0.104, "b": 1.105, "c": -0.237}, "volume_above_measured_percent": 10.7, "vCPU_hours": 0.49, "longest_run": "Our DFT code, B3LYP relaxation (14 atoms, 45 k-points, 8 steps): 47 s on 16 vCPUs (AMD EPYC)"}, {"method": "HSE06", "program": "our DFT code", "values": {"volume": 14.21, "a": 5.815, "b": 10.936, "c": 12.512}, "minus_measured": {"volume": 0.81, "a": 0.019, "b": 0.712, "c": -0.155}, "volume_above_measured_percent": 6.0, "vCPU_hours": 0.54, "longest_run": "Our DFT code, HSE06 relaxation (14 atoms, 45 k-points, 8 steps): 69 s on 16 vCPUs (Intel Xeon)"}, {"method": "HSE06", "program": "VASP 6.6.1", "values": {"volume": 14.19, "a": 5.828, "b": 10.894, "c": 12.517}, "minus_measured": {"volume": 0.79, "a": 0.032, "b": 0.67, "c": -0.15}, "volume_above_measured_percent": 5.9}, {"method": "HSE06+D3", "program": "our DFT code", "values": {"volume": 13.53, "a": 5.729, "b": 10.505, "c": 12.588}, "minus_measured": {"volume": 0.13, "a": -0.067, "b": 0.281, "c": -0.079}, "volume_above_measured_percent": 0.9, "vCPU_hours": 0.39, "longest_run": "Our DFT code, HSE06+D3 relaxation (14 atoms, 45 k-points, 7 steps): 35 s on 16 vCPUs (AMD EPYC)"}, {"method": "HSEsol", "program": "our DFT code", "values": {"volume": 13.41, "a": 5.623, "b": 10.776, "c": 12.393}, "minus_measured": {"volume": 0.01, "a": -0.173, "b": 0.552, "c": -0.274}, "volume_above_measured_percent": 0.0, "vCPU_hours": 1.9, "longest_run": "Our DFT code, HSEsol relaxation (14 atoms, 45 k-points, 6 steps): 6.3 min on 16 vCPUs (Intel Xeon)"}, {"method": "PBE0", "program": "our DFT code", "values": {"volume": 14.13, "a": 5.792, "b": 10.867, "c": 12.567}, "minus_measured": {"volume": 0.73, "a": -0.004, "b": 0.643, "c": -0.1}, "volume_above_measured_percent": 5.4, "vCPU_hours": 0.43, "longest_run": "Our DFT code, PBE0 relaxation (14 atoms, 45 k-points, 8 steps): 44 s on 16 vCPUs (AMD EPYC)"}, {"method": "r²SCAN0", "program": "our DFT code", "values": {"volume": 13.58, "a": 5.741, "b": 10.523, "c": 12.588}, "minus_measured": {"volume": 0.18, "a": -0.055, "b": 0.299, "c": -0.079}, "volume_above_measured_percent": 1.3, "vCPU_hours": 0.44, "longest_run": "Our DFT code, r²SCAN0 relaxation (14 atoms, 45 k-points, 6 steps): 43 s on 16 vCPUs (AMD EPYC)"}, {"method": "r²SCANh", "program": "our DFT code", "values": {"volume": 13.65, "a": 5.638, "b": 10.806, "c": 12.545}, "minus_measured": {"volume": 0.25, "a": -0.158, "b": 0.582, "c": -0.122}, "volume_above_measured_percent": 1.8, "vCPU_hours": 0.35, "longest_run": "Our DFT code, r²SCANh relaxation (14 atoms, 45 k-points, 5 steps): 27 s on 16 vCPUs (AMD EPYC)"}]}, "without_a_value": [{"methods": ["r²SCAN-L in VASP"], "why": "Our set-up doesn't run it."}, {"methods": ["OFR2 in VASP"], "why": "Our set-up doesn't run it."}]}